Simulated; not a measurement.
{"formula": "Mn3Sn", "space_group": "P6_3/mmc", "property": "magnetic order and moments", "units": {"spin moment of Mn": "μB"}, "notes": ["A real order can be non-collinear, or repeat over a longer distance than any of the few arrangements that are calculated.", "An ordered moment that is measured by neutrons includes the orbital part, and in an antiferromagnet is lowered by zero-point fluctuations of the spins, while a calculated one is the spin within a sphere.", "An atom's calculated moment is the spin within a sphere whose radius is about 0.4 of its shortest bond. That isn't what is measured: in an ionic crystal it leaves out part of the ion's spin, a tenth in one test. So no difference from a measured moment is worked out.", "A calculated order is given here only by its sort, so an antiferromagnetic one may have another pattern than the measured one.", "The measured volume is a single paper's, mostly at room temperature, and other papers' can differ from it by 1 or 2%.", "A ground state's magnetic order is among collinear orders.", "A ground state's spin moment of Mn is of the spin within an atomic sphere.", "A hybrid's magnetic order is among a few collinear orders from r²SCAN's search.", "The starting structure is a measured one from the Crystallography Open Database, with 8 atoms in the primitive cell.", "Real crystals have a little extra Mn on the Sn sites. This is the ideal Mn₃Sn.", "Each ground state has the lowest of a few collinear magnetic orders, which needn't be the real crystal's.", "A method without structure_from relaxed the crystal itself. Its time sums all of its runs on this crystal, with any search of magnetic orders. A method with structure_from starts from that ground state, whose runs its time leaves out, and so does one with relaxed_again_from, which then relaxes the crystal by its own method. Runs on elements and free atoms, which many crystals share, are mostly left out too. Machines differ, so like runs' times can differ severalfold. K-points are counted before symmetry."], "measured": [{"quantity": "magnetic order", "value": "antiferromagnetic", "conditions": "in a conical pattern modulated in amplitude, at 5 K, by neutron diffraction, on a single crystal and a powder", "source": "Yang et al., arXiv:2609.09699, 2026"}, {"quantity": "ordered moment of Mn", "value": 3, "conditions": "by neutron diffraction", "source": "quoted by Li et al., arXiv:2109.11122, 2021"}], "calculated": {"the local density approximation": [{"method": "LDA", "program": "our DFT code", "values": {"magnetic order": "antiferromagnetic", "spin moment of Mn": 1.59}, "volume_above_measured_percent": -19.0, "vCPU_hours": 5.4, "longest_run": "Our DFT code, LDA relaxation (8 atoms, 441 k-points, spin-polarised, 6 steps): 3.7 min on 4 vCPUs (Intel Xeon)"}], "GGAs": [{"method": "AM05", "program": "VASP 6.6.1", "values": {"magnetic order": "antiferromagnetic", "spin moment of Mn": 1.81}, "volume_above_measured_percent": -16.2}, {"method": "BLYP", "program": "our DFT code", "qualified_as": {"magnetic order": "undecided"}, "values": {"magnetic order": "ferrimagnetic", "spin moment of Mn": 2.86}, "volume_above_measured_percent": -2.0, "vCPU_hours": 14, "longest_run": "Our DFT code, BLYP relaxation (16 atoms, 150 k-points, spin-polarised, 7 steps): 5.8 min on 16 vCPUs (Intel Xeon)"}, {"method": "PBE", "program": "our DFT code", "caution": "Some of these results are doubtful; see the notes after them.", "values": {"magnetic order": "antiferromagnetic", "spin moment of Mn": 2.57}, "volume_above_measured_percent": -9.0, "vCPU_hours": 12, "longest_run": "Our DFT code, PBE single point (16 atoms, 192 k-points, spin-polarised, light settings): 5.4 min on 4 vCPUs (Intel Xeon)", "notes_on_the_results": {"notes": ["By our own fit to the orders' energies, the couplings compete. So a non-collinear order, which this search leaves out, may be lower."]}}, {"method": "PBEsol", "program": "our DFT code", "values": {"magnetic order": "antiferromagnetic", "spin moment of Mn": 1.81}, "volume_above_measured_percent": -15.8, "vCPU_hours": 3.7, "longest_run": "Our DFT code, PBEsol single point (16 atoms, 216 k-points, spin-polarised, light settings): 2.2 min on 4 vCPUs (Intel Xeon)"}, {"method": "revPBE", "program": "our DFT code", "values": {"magnetic order": "ferrimagnetic", "spin moment of Mn": 3.15}, "volume_above_measured_percent": -3.5, "vCPU_hours": 10.0, "longest_run": "Our DFT code, revPBE relaxation (8 atoms, 392 k-points, spin-polarised, 9 steps): 4.5 min on 4 vCPUs (Intel Xeon)"}, {"method": "RPBE", "program": "our DFT code", "values": {"magnetic order": "ferrimagnetic", "spin moment of Mn": 3.26}, "volume_above_measured_percent": -1.7, "vCPU_hours": 10, "longest_run": "Our DFT code, RPBE relaxation (16 atoms, 168 k-points, spin-polarised, 10 steps): 6.6 min on 16 vCPUs (Intel Xeon)"}], "GGAs with dispersion forces": [{"method": "BEEF-vdW", "program": "VASP 6.6.1", "values": {"magnetic order": "ferrimagnetic", "spin moment of Mn": 3.29}, "volume_above_measured_percent": -2.9}, {"method": "optB86b-vdW", "program": "VASP 6.6.1", "values": {"magnetic order": "antiferromagnetic", "spin moment of Mn": 2.44}, "volume_above_measured_percent": -11.7}, {"method": "optB88-vdW", "program": "VASP 6.6.1", "caution": "Some of these results are doubtful; see the notes after them.", "values": {"magnetic order": "antiferromagnetic", "spin moment of Mn": 2.49}, "volume_above_measured_percent": -9.8, "notes_on_the_results": {"notes": ["By our own fit to the orders' energies, the couplings compete. So a non-collinear order, which this search leaves out, may be lower."]}}, {"method": "PBE+D3", "program": "our DFT code", "values": {"magnetic order": "antiferromagnetic", "spin moment of Mn": 2.4}, "volume_above_measured_percent": -12.4, "vCPU_hours": 4.6, "longest_run": "Our DFT code, PBE+D3 relaxation (8 atoms, 441 k-points, spin-polarised, 5 steps): 3.3 min on 4 vCPUs (Intel Xeon)"}, {"method": "rev-vdW-DF2", "program": "VASP 6.6.1", "values": {"magnetic order": "antiferromagnetic", "spin moment of Mn": 2.41}, "volume_above_measured_percent": -11.6}, {"method": "revPBE+D3", "program": "our DFT code", "caution": "Some of these results are doubtful; see the notes after them.", "values": {"magnetic order": "antiferromagnetic", "spin moment of Mn": 2.47}, "volume_above_measured_percent": -12.7, "vCPU_hours": 7.9, "longest_run": "Our DFT code, revPBE+D3 relaxation (16 atoms, 180 k-points, spin-polarised, 8 steps): 5.2 min on 16 vCPUs (Intel Xeon)", "notes_on_the_results": {"notes": ["By our own fit to the orders' energies, the couplings compete. So a non-collinear order, which this search leaves out, may be lower."]}}, {"method": "rVV10", "program": "VASP 6.6.1", "values": {"magnetic order": "antiferromagnetic", "spin moment of Mn": 1.88}, "volume_above_measured_percent": -10.8}, {"method": "vdW-DF-cx", "program": "VASP 6.6.1", "values": {"magnetic order": "antiferromagnetic", "spin moment of Mn": 2.38}, "volume_above_measured_percent": -13.2}, {"method": "vdW-DF2", "program": "VASP 6.6.1", "qualified_as": {"magnetic order": "undecided"}, "values": {"magnetic order": "antiferromagnetic", "spin moment of Mn": 2.66}, "volume_above_measured_percent": -1.7}, {"method": "vdW-DF3-opt2", "program": "VASP 6.6.1", "values": {"magnetic order": "antiferromagnetic", "spin moment of Mn": 2.37}, "volume_above_measured_percent": -12.2}], "meta-GGAs": [{"method": "LAK", "program": "VASP 6.6.1", "values": {"magnetic order": "antiferromagnetic", "spin moment of Mn": 4.03}, "volume_above_measured_percent": 14.0}, {"method": "OFR2", "program": "VASP 6.6.1", "qualified_as": {"magnetic order": "its energy against the other sort of order wasn't established"}, "values": {"magnetic order": "antiferromagnetic", "spin moment of Mn": 2.36}, "volume_above_measured_percent": -14.6}, {"method": "r²SCAN", "program": "our DFT code", "qualified_as": {"magnetic order": "undecided"}, "notes": ["In our tests r²SCAN made most magnetic metals' net moments too large, a few by over half. A weak moment can be several times too large, and even a large one may not be real."], "values": {"magnetic order": "antiferromagnetic", "spin moment of Mn": 3.85}, "volume_above_measured_percent": 5.4, "vCPU_hours": 6.4, "longest_run": "Our DFT code, r²SCAN relaxation (16 atoms, 150 k-points, spin-polarised, 6 steps): 4.1 min on 16 vCPUs (Intel Xeon)"}, {"method": "r²SCAN", "program": "VASP 6.6.1", "qualified_as": {"magnetic order": "undecided"}, "notes": ["In our tests r²SCAN made most magnetic metals' net moments too large, a few by over half. A weak moment can be several times too large, and even a large one may not be real."], "values": {"magnetic order": "ferrimagnetic", "spin moment of Mn": 3.92}, "volume_above_measured_percent": 6.6}, {"method": "r²SCAN+D3", "program": "our DFT code", "qualified_as": {"magnetic order": "undecided"}, "notes": ["In our tests, without D3, r²SCAN made most magnetic metals' net moments too large, a few by over half. A weak moment can be several times too large, and even a large one may not be real."], "values": {"magnetic order": "antiferromagnetic", "spin moment of Mn": 3.79}, "volume_above_measured_percent": 3.2, "vCPU_hours": 7.4, "longest_run": "Our DFT code, r²SCAN+D3 relaxation (16 atoms, 150 k-points, spin-polarised, 7 steps): 6.7 min on 16 vCPUs (Intel Xeon)"}, {"method": "r²SCAN+D4", "program": "our DFT code", "qualified_as": {"magnetic order": "undecided"}, "notes": ["In our tests, without D4, r²SCAN made most magnetic metals' net moments too large, a few by over half. A weak moment can be several times too large, and even a large one may not be real."], "values": {"magnetic order": "antiferromagnetic", "spin moment of Mn": 3.81}, "volume_above_measured_percent": 3.9, "vCPU_hours": 6.1, "longest_run": "Our DFT code, r²SCAN+D4 single point (8 atoms, 150 k-points, spin-polarised): 2.9 min on 4 vCPUs (Intel Xeon)"}, {"method": "r²SCAN+rVV10", "program": "our DFT code", "qualified_as": {"magnetic order": "undecided"}, "notes": ["In our tests, without rVV10, r²SCAN made most magnetic metals' net moments too large, a few by over half. A weak moment can be several times too large, and even a large one may not be real."], "values": {"magnetic order": "antiferromagnetic", "spin moment of Mn": 3.8}, "volume_above_measured_percent": 3.4, "vCPU_hours": 9.7, "longest_run": "Our DFT code, r²SCAN+rVV10 single point (16 atoms, 550 k-points, spin-polarised): 5.9 min on 16 vCPUs (Intel Xeon)"}, {"method": "SCAN", "program": "VASP 6.6.1", "values": {"magnetic order": "ferrimagnetic", "spin moment of Mn": 3.9}, "volume_above_measured_percent": 1.0}], "hybrid functionals": [{"method": "B3LYP", "program": "our DFT code", "qualified_as": {"magnetic order": "undecided"}, "values": {"magnetic order": "antiferromagnetic", "spin moment of Mn": 4.26}, "volume_above_measured_percent": 18.7, "vCPU_hours": 61, "longest_run": "Our DFT code, B3LYP relaxation (16 atoms, 108 k-points, spin-polarised, 6 steps): 42 min on 32 vCPUs (AMD EPYC)"}, {"method": "HSE06", "program": "our DFT code", "qualified_as": {"magnetic order": "undecided"}, "notes": ["In a magnetic alloy or element, HSE06 has several states of the d orbitals, and one of lower symmetry may lie below this one. In our tests in HSE06 one did in four of eight such metals, by 0.04 to 0.21 eV per atom. Opposed spins can themselves lower the symmetry and reach such a state, so the difference between the two orders may be off by as much."], "values": {"magnetic order": "antiferromagnetic", "spin moment of Mn": 4.38}, "volume_above_measured_percent": 17.2, "vCPU_hours": 33, "longest_run": "Our DFT code, HSE06 relaxation (16 atoms, 108 k-points, spin-polarised, 7 steps): 26 min on 32 vCPUs (AMD EPYC)"}, {"method": "HSE06+D3", "program": "our DFT code", "qualified_as": {"magnetic order": "undecided"}, "notes": ["In a magnetic alloy or element, HSE06+D3 has several states of the d orbitals, and one of lower symmetry may lie below this one. In our tests in HSE06 one did in four of eight such metals, by 0.04 to 0.21 eV per atom. Opposed spins can themselves lower the symmetry and reach such a state, so the difference between the two orders may be off by as much."], "caution": "Some of these results are doubtful; see the notes after them.", "values": {"magnetic order": "antiferromagnetic", "spin moment of Mn": 4.3}, "volume_above_measured_percent": 10.7, "vCPU_hours": 45, "longest_run": "Our DFT code, HSE06+D3 relaxation (16 atoms, 108 k-points, spin-polarised, 5 steps): 33 min on 32 vCPUs (AMD EPYC)", "notes_on_the_results": {"notes": ["D3's coefficients change steeply with this crystal's size, which may have given it a false cell, energy, modulus or magnetic order."]}}, {"method": "HSEsol", "program": "our DFT code", "qualified_as": {"magnetic order": "undecided"}, "notes": ["In a magnetic alloy or element, HSEsol has several states of the d orbitals, and one of lower symmetry may lie below this one. In our tests in HSE06 one did in four of eight such metals, by 0.04 to 0.21 eV per atom. Opposed spins can themselves lower the symmetry and reach such a state, so the difference between the two orders may be off by as much."], "values": {"magnetic order": "antiferromagnetic", "spin moment of Mn": 4.29}, "volume_above_measured_percent": 11.7, "vCPU_hours": 32, "longest_run": "Our DFT code, HSEsol relaxation (16 atoms, 108 k-points, spin-polarised, 5 steps): 21 min on 32 vCPUs (AMD EPYC)"}, {"method": "PBE0", "program": "our DFT code", "qualified_as": {"magnetic order": "undecided"}, "notes": ["In a magnetic alloy or element, PBE0 has several states of the d orbitals, and one of lower symmetry may lie below this one. In our tests in HSE06 one did in four of eight such metals, by 0.04 to 0.21 eV per atom. Opposed spins can themselves lower the symmetry and reach such a state, so the difference between the two orders may be off by as much."], "values": {"magnetic order": "antiferromagnetic", "spin moment of Mn": 4.38}, "volume_above_measured_percent": 16.8, "vCPU_hours": 49, "longest_run": "Our DFT code, PBE0 relaxation (16 atoms, 108 k-points, spin-polarised, 6 steps): 36 min on 32 vCPUs (AMD EPYC)"}, {"method": "r²SCAN0", "program": "our DFT code", "qualified_as": {"magnetic order": "undecided"}, "notes": ["In a magnetic alloy or element, r²SCAN0 has several states of the d orbitals, and one of lower symmetry may lie below this one. In our tests in HSE06 one did in four of eight such metals, by 0.04 to 0.21 eV per atom. Opposed spins can themselves lower the symmetry and reach such a state, so the difference between the two orders may be off by as much."], "values": {"magnetic order": "antiferromagnetic", "spin moment of Mn": 4.52}, "volume_above_measured_percent": 19.8, "vCPU_hours": 52, "longest_run": "Our DFT code, r²SCAN0 relaxation (16 atoms, 108 k-points, spin-polarised, 6 steps): 34 min on 32 vCPUs (AMD EPYC)"}, {"method": "r²SCANh", "program": "our DFT code", "qualified_as": {"magnetic order": "undecided"}, "notes": ["In a magnetic alloy or element, r²SCANh has several states of the d orbitals, and one of lower symmetry may lie below this one. In our tests in HSE06 one did in four of eight such metals, by 0.04 to 0.21 eV per atom. Opposed spins can themselves lower the symmetry and reach such a state, so the difference between the two orders may be off by as much."], "values": {"magnetic order": "antiferromagnetic", "spin moment of Mn": 4.26}, "volume_above_measured_percent": 12.6, "vCPU_hours": 44, "longest_run": "Our DFT code, r²SCANh relaxation (16 atoms, 108 k-points, spin-polarised, 7 steps): 41 min on 32 vCPUs (AMD EPYC)"}]}, "without_a_value": [{"methods": ["PBE+U in our DFT code"], "why": "Our set-up doesn't run it: PBE+U's Hubbard U and elements' energies were fitted to oxides, and don't hold in an alloy."}, {"methods": ["revTPSS in VASP"], "why": "Our set-up doesn't run it."}], "notes_on_the_results": {"notes_on_several_methods": [{"methods": ["BLYP", "revPBE", "RPBE", "BEEF-vdW", "r²SCAN in VASP 6.6.1", "SCAN"], "note": "Its ground state is ferrimagnetic by opposed spins, unequal in size or number, on sites that are all alike in the starting structure."}, {"methods": ["r²SCAN in our DFT code", "r²SCAN+D3", "r²SCAN+D4", "r²SCAN+rVV10", "SCAN"], "note": "Its relaxed structure has space group Cmcm."}]}}